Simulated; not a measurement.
{"formula": "BP", "space_group": "F-43m", "property": "cell", "units": {"volume": "Å³ per atom", "a": "Å"}, "notes": ["The measured volume is a single paper's, mostly at room temperature, and other papers' can differ from it by 1 or 2%.", "A calculated cell leaves out zero-point and thermal expansion, unless its method names them.", "The starting structure is a measured one from the Crystallography Open Database, with 2 atoms in the primitive cell.", "A method without structure_from relaxed the crystal itself. Its time sums all of its runs on this crystal, with any search of magnetic orders. A method with structure_from starts from that ground state, whose runs its time leaves out, and so does one with relaxed_again_from, which then relaxes the crystal by its own method. Runs on elements and free atoms, which many crystals share, are mostly left out too. Machines differ, so like runs' times can differ severalfold. K-points are counted before symmetry."], "measured": [{"quantity": "volume", "value": 11.68, "conditions": "at an unlisted temperature", "source": "Wyckoff, Crystal Structures, volume 1, 1963; COD 9008835"}, {"quantity": "a", "value": 4.538, "conditions": "at an unlisted temperature", "source": "Wyckoff, Crystal Structures, volume 1, 1963; COD 9008835"}], "calculated": {"learned potentials": [{"method": "MACE-MPA-0 (a learned potential that was trained on PBE), at its own relaxed structure and not DFT's", "program": "UPET 0.3.1; MACE 0.3.16; ASE 3.30", "calculation": "a look by learned potentials", "values": {"volume": 11.61}, "minus_measured": {"volume": -0.07}, "vCPU_hours": 0.18, "longest_run": "The learned potentials MACE-MPA-0, PET-MAD, PET-OMat and PET-OMATPES, relaxation in each (12 atoms): 28 s on 4 vCPUs (AMD EPYC)", "time_is_shared_with": ["PET-MAD", "PET-OMATPES", "PET-OMat"]}, {"method": "PET-MAD (a learned potential that was trained on r²SCAN), at its own relaxed structure and not DFT's", "program": "UPET 0.3.1; MACE 0.3.16; ASE 3.30", "calculation": "a look by learned potentials", "values": {"volume": 11.7}, "minus_measured": {"volume": 0.02}, "vCPU_hours": 0.18, "longest_run": "The learned potentials MACE-MPA-0, PET-MAD, PET-OMat and PET-OMATPES, relaxation in each (12 atoms): 28 s on 4 vCPUs (AMD EPYC)", "time_is_shared_with": ["PET-OMATPES", "PET-OMat", "MACE-MPA-0"]}, {"method": "PET-OMat (a learned potential that was trained on PBE), at its own relaxed structure and not DFT's", "program": "UPET 0.3.1; MACE 0.3.16; ASE 3.30", "calculation": "a look by learned potentials", "values": {"volume": 11.74}, "minus_measured": {"volume": 0.06}, "vCPU_hours": 0.18, "longest_run": "The learned potentials MACE-MPA-0, PET-MAD, PET-OMat and PET-OMATPES, relaxation in each (12 atoms): 28 s on 4 vCPUs (AMD EPYC)", "time_is_shared_with": ["PET-MAD", "PET-OMATPES", "MACE-MPA-0"]}, {"method": "PET-OMATPES (a learned potential that was trained on r²SCAN), at its own relaxed structure and not DFT's", "program": "UPET 0.3.1; MACE 0.3.16; ASE 3.30", "calculation": "a look by learned potentials", "values": {"volume": 11.62}, "minus_measured": {"volume": -0.06}, "vCPU_hours": 0.18, "longest_run": "The learned potentials MACE-MPA-0, PET-MAD, PET-OMat and PET-OMATPES, relaxation in each (12 atoms): 28 s on 4 vCPUs (AMD EPYC)", "time_is_shared_with": ["PET-MAD", "PET-OMat", "MACE-MPA-0"]}], "the local density approximation": [{"method": "LDA", "program": "our DFT code", "values": {"volume": 11.32, "a": 4.491}, "minus_measured": {"volume": -0.36, "a": -0.047}, "volume_above_measured_percent": -3.1, "vCPU_hours": 0.0067, "longest_run": "Our DFT code, LDA relaxation (2 atoms, 7×7×7 k-mesh, 4 steps): 2 s on 4 vCPUs (Intel Xeon)"}], "GGAs": [{"method": "AM05", "program": "VASP 6.6.1", "values": {"volume": 11.54, "a": 4.519}, "minus_measured": {"volume": -0.14, "a": -0.019}, "volume_above_measured_percent": -1.3}, {"method": "BLYP", "program": "our DFT code", "values": {"volume": 12.13, "a": 4.596}, "minus_measured": {"volume": 0.45, "a": 0.058}, "volume_above_measured_percent": 3.9, "vCPU_hours": 0.0067, "longest_run": "Our DFT code, BLYP relaxation (2 atoms, 7×7×7 k-mesh, 5 steps): 2 s on 4 vCPUs (Intel Xeon)"}, {"method": "PBE", "program": "VASP 6.6.1", "values": {"volume": 11.77, "a": 4.549}, "minus_measured": {"volume": 0.09, "a": 0.011}, "volume_above_measured_percent": 0.8}, {"method": "PBE", "program": "our DFT code", "values": {"volume": 11.76, "a": 4.549}, "minus_measured": {"volume": 0.08, "a": 0.011}, "volume_above_measured_percent": 0.7, "vCPU_hours": 0.01, "longest_run": "Our DFT code, PBE relaxation (2 atoms, 7×7×7 k-mesh, 4 steps): 2 s on 4 vCPUs (Intel Xeon)"}, {"method": "PBEsol", "program": "our DFT code", "values": {"volume": 11.55, "a": 4.52}, "minus_measured": {"volume": -0.13, "a": -0.018}, "volume_above_measured_percent": -1.2, "vCPU_hours": 0.0056, "longest_run": "Our DFT code, PBEsol single point (2 atoms, 7×7×7 k-mesh, spin-polarised): 1 s on 4 vCPUs (Intel Xeon)"}, {"method": "PBEsol", "program": "VASP 6.6.1", "values": {"volume": 11.55, "a": 4.521}, "minus_measured": {"volume": -0.13, "a": -0.017}, "volume_above_measured_percent": -1.1}, {"method": "revPBE", "program": "our DFT code", "values": {"volume": 11.92, "a": 4.569}, "minus_measured": {"volume": 0.24, "a": 0.031}, "volume_above_measured_percent": 2.1, "vCPU_hours": 0.0078, "longest_run": "Our DFT code, revPBE relaxation (2 atoms, 7×7×7 k-mesh, 5 steps): 2 s on 4 vCPUs (Intel Xeon)"}, {"method": "RPBE", "program": "our DFT code", "values": {"volume": 11.97, "a": 4.575}, "minus_measured": {"volume": 0.29, "a": 0.037}, "volume_above_measured_percent": 2.5, "vCPU_hours": 0.0078, "longest_run": "Our DFT code, RPBE relaxation (2 atoms, 7×7×7 k-mesh, 5 steps): 2 s on 4 vCPUs (Intel Xeon)"}, {"method": "PBEsol, at 300 K with vibrations, on the crystal relaxed again in that", "program": "Our DFT code; the learned potential PET-OMAD; the learned potential PET-MAD; the learned potential PET-OMat", "relaxed_again_from": "r²SCAN", "calculation": "quasi-harmonic phonons", "notes": ["Learned potentials only chose its wavevectors and screened its stability."], "values": {"volume": 11.66}, "details": {"volume": "and 11.55 without them"}, "minus_measured": {"volume": -0.02}, "vCPU_hours": 0.26, "longest_run": "Our DFT code, PBEsol single point (8 atoms, 294 k-points): 9 s on 4 vCPUs (Intel Xeon)"}], "GGAs with dispersion forces": [{"method": "BEEF-vdW", "program": "VASP 6.6.1", "values": {"volume": 11.76, "a": 4.548}, "minus_measured": {"volume": 0.08, "a": 0.01}, "volume_above_measured_percent": 0.7}, {"method": "optB86b-vdW", "program": "VASP 6.6.1", "values": {"volume": 11.73, "a": 4.545}, "minus_measured": {"volume": 0.05, "a": 0.007}, "volume_above_measured_percent": 0.4}, {"method": "optB88-vdW", "program": "VASP 6.6.1", "values": {"volume": 11.8, "a": 4.553}, "minus_measured": {"volume": 0.12, "a": 0.015}, "volume_above_measured_percent": 1.0}, {"method": "PBE+D3", "program": "our DFT code", "values": {"volume": 11.45, "a": 4.508}, "minus_measured": {"volume": -0.23, "a": -0.03}, "volume_above_measured_percent": -2.0, "vCPU_hours": 0.0078, "longest_run": "Our DFT code, PBE+D3 relaxation (2 atoms, 7×7×7 k-mesh, 5 steps): 2 s on 4 vCPUs (Intel Xeon)"}, {"method": "rev-vdW-DF2", "program": "VASP 6.6.1", "values": {"volume": 11.71, "a": 4.542}, "minus_measured": {"volume": 0.03, "a": 0.004}, "volume_above_measured_percent": 0.3}, {"method": "revPBE+D3", "program": "our DFT code", "values": {"volume": 11.28, "a": 4.485}, "minus_measured": {"volume": -0.4, "a": -0.053}, "volume_above_measured_percent": -3.5, "vCPU_hours": 0.0078, "longest_run": "Our DFT code, revPBE+D3 relaxation (2 atoms, 7×7×7 k-mesh, 5 steps): 2 s on 4 vCPUs (Intel Xeon)"}, {"method": "rVV10", "program": "VASP 6.6.1", "values": {"volume": 11.9, "a": 4.566}, "minus_measured": {"volume": 0.22, "a": 0.028}, "volume_above_measured_percent": 1.9}, {"method": "vdW-DF-cx", "program": "VASP 6.6.1", "values": {"volume": 11.69, "a": 4.539}, "minus_measured": {"volume": 0.01, "a": 0.001}, "volume_above_measured_percent": 0.1}, {"method": "vdW-DF2", "program": "VASP 6.6.1", "values": {"volume": 12.22, "a": 4.607}, "minus_measured": {"volume": 0.54, "a": 0.069}, "volume_above_measured_percent": 4.6}, {"method": "vdW-DF3-opt2", "program": "VASP 6.6.1", "values": {"volume": 11.67, "a": 4.537}, "minus_measured": {"volume": -0.01, "a": -0.001}, "volume_above_measured_percent": -0.1}], "meta-GGAs": [{"method": "LAK", "program": "VASP 6.6.1", "values": {"volume": 11.83, "a": 4.557}, "minus_measured": {"volume": 0.15, "a": 0.019}, "volume_above_measured_percent": 1.3}, {"method": "MS2", "program": "VASP 6.6.1", "values": {"volume": 11.56, "a": 4.523}, "minus_measured": {"volume": -0.12, "a": -0.015}, "volume_above_measured_percent": -1.0}, {"method": "revTPSS", "program": "VASP 6.6.1", "values": {"volume": 11.61, "a": 4.529}, "minus_measured": {"volume": -0.07, "a": -0.009}, "volume_above_measured_percent": -0.6}, {"method": "r²SCAN", "program": "our DFT code", "values": {"volume": 11.67, "a": 4.537}, "minus_measured": {"volume": -0.01, "a": -0.001}, "volume_above_measured_percent": -0.1, "vCPU_hours": 0.0078, "longest_run": "Our DFT code, r²SCAN single point (2 atoms, 7×7×7 k-mesh, spin-polarised): 2 s on 4 vCPUs (Intel Xeon)"}, {"method": "r²SCAN", "program": "VASP 6.6.1", "values": {"volume": 11.66, "a": 4.535}, "minus_measured": {"volume": -0.02, "a": -0.003}, "volume_above_measured_percent": -0.2}, {"method": "r²SCAN", "program": "ABINIT 10.8.3", "values": {"volume": 11.67, "a": 4.536}, "minus_measured": {"volume": -0.01, "a": -0.002}, "volume_above_measured_percent": -0.1}, {"method": "r²SCAN+D3", "program": "our DFT code", "values": {"volume": 11.53, "a": 4.518}, "minus_measured": {"volume": -0.15, "a": -0.02}, "volume_above_measured_percent": -1.3, "vCPU_hours": 0.0089, "longest_run": "Our DFT code, r²SCAN+D3 single point (2 atoms, 7×7×7 k-mesh, spin-polarised): 2 s on 4 vCPUs (Intel Xeon)"}, {"method": "r²SCAN+D4", "program": "our DFT code", "values": {"volume": 11.55, "a": 4.521}, "minus_measured": {"volume": -0.13, "a": -0.017}, "volume_above_measured_percent": -1.1, "vCPU_hours": 0.0078, "longest_run": "Our DFT code, r²SCAN+D4 single point (2 atoms, 7×7×7 k-mesh, spin-polarised): 2 s on 4 vCPUs (Intel Xeon)"}, {"method": "r²SCAN+rVV10", "program": "our DFT code", "values": {"volume": 11.63, "a": 4.531}, "minus_measured": {"volume": -0.05, "a": -0.007}, "volume_above_measured_percent": -0.5, "vCPU_hours": 0.012, "longest_run": "Our DFT code, r²SCAN+rVV10 single point (2 atoms, 7×7×7 k-mesh, spin-polarised): 3 s on 4 vCPUs (Intel Xeon)"}, {"method": "r²SCAN-L", "program": "VASP 6.6.1", "values": {"volume": 11.69, "a": 4.54}, "minus_measured": {"volume": 0.01, "a": 0.002}, "volume_above_measured_percent": 0.1}, {"method": "SCAN", "program": "VASP 6.6.1", "values": {"volume": 11.58, "a": 4.525}, "minus_measured": {"volume": -0.1, "a": -0.013}, "volume_above_measured_percent": -0.8}, {"method": "r²SCAN, at 300 K with vibrations", "program": "Our DFT code; the learned potential PET-OMAD; the learned potential PET-MAD; the learned potential PET-OMat", "structure_from": "r²SCAN", "calculation": "quasi-harmonic phonons", "notes": ["Learned potentials only chose its wavevectors and screened its stability."], "values": {"volume": 11.79}, "details": {"volume": "and 11.67 without them"}, "minus_measured": {"volume": 0.11}, "vCPU_hours": 0.44, "longest_run": "Our DFT code, r²SCAN single point (8 atoms, 294 k-points): 20 s on 4 vCPUs (Intel Xeon)"}], "hybrid functionals": [{"method": "B3LYP", "program": "our DFT code", "values": {"volume": 11.87, "a": 4.562}, "minus_measured": {"volume": 0.19, "a": 0.024}, "volume_above_measured_percent": 1.6, "vCPU_hours": 0.052, "longest_run": "Our DFT code, B3LYP single point with band energies (2 atoms, 9×9×9 k-mesh, bands at 2 k-points): 5 s on 16 vCPUs (Intel Xeon)"}, {"method": "HSE06", "program": "our DFT code", "values": {"volume": 11.58, "a": 4.525}, "minus_measured": {"volume": -0.1, "a": -0.013}, "volume_above_measured_percent": -0.9, "vCPU_hours": 0.063, "longest_run": "Our DFT code, HSE06 relaxation (2 atoms, 6×6×6 k-mesh, 4 steps): 6 s on 16 vCPUs (Intel Xeon)"}, {"method": "HSE06", "program": "VASP 6.6.1", "values": {"volume": 11.57, "a": 4.524}, "minus_measured": {"volume": -0.11, "a": -0.014}, "volume_above_measured_percent": -0.9}, {"method": "HSE06+D3", "program": "our DFT code", "values": {"volume": 11.27, "a": 4.485}, "minus_measured": {"volume": -0.41, "a": -0.053}, "volume_above_measured_percent": -3.5, "vCPU_hours": 0.06, "longest_run": "Our DFT code, HSE06+D3 relaxation (2 atoms, 6×6×6 k-mesh, 5 steps): 6 s on 16 vCPUs (Intel Xeon)"}, {"method": "HSEsol", "program": "our DFT code", "values": {"volume": 11.44, "a": 4.507}, "minus_measured": {"volume": -0.24, "a": -0.031}, "volume_above_measured_percent": -2.0, "vCPU_hours": 0.11, "longest_run": "Our DFT code, HSEsol relaxation (2 atoms, 6×6×6 k-mesh, 4 steps): 13 s on 16 vCPUs (Intel Xeon)"}, {"method": "PBE0", "program": "our DFT code", "values": {"volume": 11.57, "a": 4.524}, "minus_measured": {"volume": -0.11, "a": -0.014}, "volume_above_measured_percent": -0.9, "vCPU_hours": 0.09, "longest_run": "Our DFT code, PBE0 single point with band energies (2 atoms, 9×9×9 k-mesh, bands at 2 k-points): 13 s on 16 vCPUs (Intel Xeon)"}, {"method": "r²SCAN0", "program": "our DFT code", "values": {"volume": 11.54, "a": 4.52}, "minus_measured": {"volume": -0.14, "a": -0.018}, "volume_above_measured_percent": -1.2, "vCPU_hours": 0.063, "longest_run": "Our DFT code, r²SCAN0 relaxation (2 atoms, 6×6×6 k-mesh, 4 steps): 6 s on 16 vCPUs (Intel Xeon)"}, {"method": "r²SCANh", "program": "our DFT code", "values": {"volume": 11.62, "a": 4.53}, "minus_measured": {"volume": -0.06, "a": -0.008}, "volume_above_measured_percent": -0.5, "vCPU_hours": 0.11, "longest_run": "Our DFT code, r²SCANh relaxation (2 atoms, 6×6×6 k-mesh, 4 steps): 13 s on 16 vCPUs (Intel Xeon)"}], "quantum Monte Carlo and coupled clusters": [{"method": "AFQMC", "program": "Our DFT code; VASP 6.6.1", "structure_from": "r²SCAN", "calculation": "AFQMC on the volume", "qualified_as": {"volume": "in a supercell of 8 atoms, carried to the infinite crystal by the RPA"}, "uncertainty_of_the_calculation": {"volume": 0.13}, "notes": ["Our DFT code calculated the energy by auxiliary-field quantum Monte Carlo (AFQMC) at 10.56, 11.67 and 12.90 Å³ per atom, in a supercell of 8 atoms at one k-point, with a basis made from PBEsol's orbitals. VASP carried it to the infinite crystal by the random-phase approximation (RPA) on Hartree–Fock orbitals."], "values": {"volume": 11.64}, "minus_measured": {"volume": -0.04}}]}, "without_a_value": [{"methods": ["OFR2 in VASP"], "why": "Our set-up doesn't run it."}]}